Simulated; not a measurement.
{"formula": "Yb2CdS4", "space_group": "Fd-3m", "property": "magnetic order and moments", "units": {}, "notes": ["A real order can be non-collinear, or repeat over a longer distance than any of the few arrangements that are calculated.", "A calculated order is given here only by its sort, so an antiferromagnetic one may have another pattern than the measured one.", "The starting structure is a calculated one from the Materials Project, with 14 atoms in the primitive cell.", "Each ground state has the lowest of a few collinear magnetic orders, which needn't be the real crystal's.", "A method without structure_from relaxed the crystal itself. Its time sums all of its runs on this crystal, with any search of magnetic orders. A method with structure_from starts from that ground state, whose runs its time leaves out, and so does one with relaxed_again_from, which then relaxes the crystal by its own method. Runs on elements and free atoms, which many crystals share, are mostly left out too. Machines differ, so like runs' times can differ severalfold. K-points are counted before symmetry."], "notes_on_several_methods": [{"methods": ["LDA, among collinear orders", "AM05, among collinear orders", "BLYP, among collinear orders", "PBE, among collinear orders", "PBEsol, among collinear orders", "revPBE, among collinear orders", "RPBE, among collinear orders", "BEEF-vdW, among collinear orders", "optB86b-vdW, among collinear orders", "optB88-vdW, among collinear orders", "PBE+D3, among collinear orders", "rev-vdW-DF2, among collinear orders", "revPBE+D3, among collinear orders", "rVV10, among collinear orders", "vdW-DF-cx, among collinear orders", "vdW-DF2, among collinear orders", "vdW-DF3-opt2, among collinear orders", "OFR2, among collinear orders", "revTPSS, among collinear orders", "r²SCAN+D3, among collinear orders", "r²SCAN+D4, among collinear orders", "r²SCAN, among collinear orders"], "note": "The ground state's runs didn't search the filling of the open d or f shell, so a state of lower energy, perhaps with a gap, may have been missed."}], "measured": [{"quantity": "magnetic order", "value": "antiferromagnetic", "conditions": "from susceptibility and specific heat, on a polycrystal", "source": "from the report “Geometrically Frustrated Magnetism in the Heisenberg Pyrochlore Antiferromagnets AYb2X4 (A = Cd and Mg, X = S and Se)”"}], "calculated": {"the local density approximation": [{"method": "LDA, among collinear orders", "program": "our DFT code", "qualified_as": {"magnetic order": "undecided"}, "values": {"magnetic order": "ferromagnetic"}, "vCPU_hours": 3.6, "longest_run": "Our DFT code, LDA single point (14 atoms, 4×4×4 k-mesh, spin-polarised, light settings): 7.4 min on 4 vCPUs (Intel Xeon)"}], "GGAs": [{"method": "AM05, among collinear orders", "program": "VASP 6.6.1", "qualified_as": {"magnetic order": "undecided"}, "values": {"magnetic order": "ferromagnetic"}}, {"method": "BLYP, among collinear orders", "program": "our DFT code", "values": {"magnetic order": "antiferromagnetic"}, "vCPU_hours": 3.1, "longest_run": "Our DFT code, BLYP single point with band energies (28 atoms, 108 k-points, bands at 39 k-points, spin-polarised): 5.1 min on 16 vCPUs (Intel Xeon)"}, {"method": "PBE, among collinear orders", "program": "VASP 6.6.1", "qualified_as": {"magnetic order": "undecided"}, "values": {"magnetic order": "antiferromagnetic"}}, {"method": "PBE, among collinear orders", "program": "our DFT code", "qualified_as": {"magnetic order": "undecided"}, "values": {"magnetic order": "antiferromagnetic"}, "vCPU_hours": 3.7, "longest_run": "Our DFT code, PBE single point with band energies (28 atoms, 216 k-points, bands at 58 k-points, spin-polarised): 4.2 min on 16 vCPUs (AMD EPYC)"}, {"method": "PBEsol, among collinear orders", "program": "our DFT code", "qualified_as": {"magnetic order": "undecided"}, "values": {"magnetic order": "antiferromagnetic"}, "vCPU_hours": 4.9, "longest_run": "Our DFT code, PBEsol single point with band energies (28 atoms, 216 k-points, bands at 42 k-points, spin-polarised): 6.3 min on 16 vCPUs (AMD EPYC)"}, {"method": "PBEsol, among collinear orders", "program": "VASP 6.6.1", "qualified_as": {"magnetic order": "undecided"}, "values": {"magnetic order": "antiferromagnetic"}}, {"method": "revPBE, among collinear orders", "program": "our DFT code", "qualified_as": {"magnetic order": "undecided"}, "values": {"magnetic order": "antiferromagnetic"}, "vCPU_hours": 4.0, "longest_run": "Our DFT code, revPBE single point with band energies (28 atoms, 216 k-points, bands at 58 k-points, spin-polarised): 5.2 min on 16 vCPUs (Intel Xeon)"}, {"method": "RPBE, among collinear orders", "program": "our DFT code", "qualified_as": {"magnetic order": "undecided"}, "values": {"magnetic order": "antiferromagnetic"}, "vCPU_hours": 2.9, "longest_run": "Our DFT code, RPBE single point with band energies (28 atoms, 108 k-points, bands at 39 k-points, spin-polarised): 4.8 min on 16 vCPUs (Intel Xeon)"}], "GGAs with dispersion forces": [{"method": "BEEF-vdW, among collinear orders", "program": "VASP 6.6.1", "qualified_as": {"magnetic order": "undecided"}, "values": {"magnetic order": "antiferromagnetic"}}, {"method": "optB86b-vdW, among collinear orders", "program": "VASP 6.6.1", "qualified_as": {"magnetic order": "undecided"}, "values": {"magnetic order": "antiferromagnetic"}}, {"method": "optB88-vdW, among collinear orders", "program": "VASP 6.6.1", "qualified_as": {"magnetic order": "undecided"}, "values": {"magnetic order": "antiferromagnetic"}}, {"method": "PBE+D3, among collinear orders", "program": "our DFT code", "qualified_as": {"magnetic order": "undecided"}, "values": {"magnetic order": "antiferromagnetic"}, "vCPU_hours": 4.3, "longest_run": "Our DFT code, PBE+D3 single point (28 atoms, 216 k-points, spin-polarised): 6.2 min on 16 vCPUs (Intel Xeon)"}, {"method": "rev-vdW-DF2, among collinear orders", "program": "VASP 6.6.1", "qualified_as": {"magnetic order": "undecided"}, "values": {"magnetic order": "antiferromagnetic"}}, {"method": "revPBE+D3, among collinear orders", "program": "our DFT code", "values": {"magnetic order": "antiferromagnetic"}, "vCPU_hours": 4.1, "longest_run": "Our DFT code, revPBE+D3 single point (28 atoms, 216 k-points, spin-polarised): 5.2 min on 16 vCPUs (Intel Xeon)"}, {"method": "rVV10, among collinear orders", "program": "VASP 6.6.1", "qualified_as": {"magnetic order": "undecided"}, "values": {"magnetic order": "antiferromagnetic"}}, {"method": "vdW-DF-cx, among collinear orders", "program": "VASP 6.6.1", "qualified_as": {"magnetic order": "undecided"}, "values": {"magnetic order": "antiferromagnetic"}}, {"method": "vdW-DF2, among collinear orders", "program": "VASP 6.6.1", "qualified_as": {"magnetic order": "undecided"}, "values": {"magnetic order": "antiferromagnetic"}}, {"method": "vdW-DF3-opt2, among collinear orders", "program": "VASP 6.6.1", "qualified_as": {"magnetic order": "undecided"}, "values": {"magnetic order": "antiferromagnetic"}}], "meta-GGAs": [{"method": "OFR2, among collinear orders", "program": "VASP 6.6.1", "qualified_as": {"magnetic order": "its energy against the other sort of order wasn't established"}, "values": {"magnetic order": "antiferromagnetic"}}, {"method": "revTPSS, among collinear orders", "program": "VASP 6.6.1", "qualified_as": {"magnetic order": "undecided"}, "values": {"magnetic order": "ferromagnetic"}}, {"method": "r²SCAN+D3, among collinear orders", "program": "our DFT code", "qualified_as": {"magnetic order": "undecided"}, "values": {"magnetic order": "antiferromagnetic"}, "vCPU_hours": 26, "longest_run": "Our DFT code, r²SCAN+D3 relaxation (28 atoms, 64 k-points, spin-polarised, 6 steps): 19 min on 16 vCPUs (Intel Xeon)"}, {"method": "r²SCAN+D4, among collinear orders", "program": "our DFT code", "qualified_as": {"magnetic order": "undecided"}, "values": {"magnetic order": "antiferromagnetic"}, "vCPU_hours": 29, "longest_run": "Our DFT code, r²SCAN+D4 relaxation (28 atoms, 150 k-points, spin-polarised, 5 steps): 27 min on 16 vCPUs (Intel Xeon)"}, {"method": "r²SCAN, among collinear orders", "program": "our DFT code", "qualified_as": {"magnetic order": "undecided"}, "values": {"magnetic order": "antiferromagnetic"}, "vCPU_hours": 9.5, "longest_run": "Our DFT code, r²SCAN single point (14 atoms, 4×4×4 k-mesh, spin-polarised, light settings): 8.4 min on 4 vCPUs (AMD EPYC)"}], "hybrid functionals": [{"method": "B3LYP, among a few collinear orders from r²SCAN's search", "program": "our DFT code", "qualified_as": {"magnetic order": "undecided"}, "values": {"magnetic order": "antiferromagnetic"}, "vCPU_hours": 82, "longest_run": "Our DFT code, B3LYP relaxation (14 atoms, 4×4×4 k-mesh, spin-polarised, 5 steps): 36 min on 32 vCPUs (AMD EPYC)"}, {"method": "HSE06+D3, among a few collinear orders from r²SCAN's search", "program": "our DFT code", "qualified_as": {"magnetic order": "undecided"}, "values": {"magnetic order": "antiferromagnetic"}, "vCPU_hours": 81, "longest_run": "Our DFT code, HSE06+D3 relaxation (14 atoms, 3×3×3 k-mesh, spin-polarised, 6 steps): 44 min on 16 vCPUs (Intel Xeon)"}, {"method": "HSE06, among a few collinear orders from r²SCAN's search", "program": "our DFT code", "qualified_as": {"magnetic order": "undecided"}, "values": {"magnetic order": "antiferromagnetic"}, "vCPU_hours": 66, "longest_run": "Our DFT code, HSE06 relaxation (28 atoms, 8 k-points, spin-polarised, 6 steps): 35 min on 32 vCPUs (AMD EPYC)"}, {"method": "HSEsol, among a few collinear orders from r²SCAN's search", "program": "our DFT code", "qualified_as": {"magnetic order": "undecided"}, "values": {"magnetic order": "antiferromagnetic"}, "vCPU_hours": 78, "longest_run": "Our DFT code, HSEsol relaxation (28 atoms, 8 k-points, spin-polarised, 6 steps): 32 min on 32 vCPUs (AMD EPYC)"}, {"method": "PBE0, among a few collinear orders from r²SCAN's search", "program": "our DFT code", "qualified_as": {"magnetic order": "undecided"}, "values": {"magnetic order": "antiferromagnetic"}, "vCPU_hours": 80, "longest_run": "Our DFT code, PBE0 single point with band energies (14 atoms, 75 k-points, bands at 3 k-points, spin-polarised): 40 min on 16 vCPUs (Intel Xeon)"}, {"method": "r²SCAN0, among a few collinear orders from r²SCAN's search", "program": "our DFT code", "qualified_as": {"magnetic order": "undecided"}, "values": {"magnetic order": "antiferromagnetic"}, "vCPU_hours": 99, "longest_run": "Our DFT code, r²SCAN0 single point with band energies (14 atoms, 75 k-points, bands at 3 k-points, spin-polarised): 46 min on 16 vCPUs (Intel Xeon)"}, {"method": "r²SCANh, among a few collinear orders from r²SCAN's search", "program": "our DFT code", "qualified_as": {"magnetic order": "undecided"}, "values": {"magnetic order": "antiferromagnetic"}, "vCPU_hours": 156, "longest_run": "Our DFT code, r²SCANh relaxation (28 atoms, 8 k-points, spin-polarised, 4 steps): 1.8 h on 32 vCPUs (Intel Xeon)"}]}, "without_a_value": [{"methods": ["r²SCAN+rVV10 in our DFT code", "r²SCAN-L in VASP"], "why": "It gave no result. The electrons settled in another state when the bands were calculated."}, {"methods": ["SCAN in VASP", "LAK in VASP", "r²SCAN in VASP", "MS2 in VASP"], "why": "It gave no result. It was stopped before it finished."}, {"methods": ["r²SCAN in ABINIT"], "why": "It gave no result. The electrons did not reach self-consistency."}]}